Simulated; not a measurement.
{"formula": "FeBr2", "space_group": "P-3m1", "property": "cell", "units": {"volume": "Å³ per atom", "a": "Å", "c": "Å"}, "notes": ["The measured volume is a single paper's, mostly at room temperature, and other papers' can differ from it by 1 or 2%.", "A calculated cell leaves out zero-point and thermal expansion, unless its method names them.", "The starting structure is a measured one from the Crystallography Open Database, with 3 atoms in the primitive cell.", "The ground states with a U are in r²SCAN+U+rVV10 (U = 2.5 eV on Fe) and PBE+U (U = 3.5 eV on Fe).", "Each ground state has the lowest of a few collinear magnetic orders, which needn't be the real crystal's.", "A method without structure_from relaxed the crystal itself. Its time sums all of its runs on this crystal, with any search of magnetic orders. A method with structure_from starts from that ground state, whose runs its time leaves out, and so does one with relaxed_again_from, which then relaxes the crystal by its own method. Runs on elements and free atoms, which many crystals share, are mostly left out too. Machines differ, so like runs' times can differ severalfold. K-points are counted before symmetry."], "notes_on_several_methods": [{"methods": ["LDA", "BLYP", "PBE", "PBEsol", "revPBE", "RPBE", "BEEF-vdW", "optB86b-vdW", "optB88-vdW", "PBE+D3", "rev-vdW-DF2", "revPBE+D3", "rVV10", "vdW-DF-cx", "vdW-DF3-opt2"], "note": "The ground state's runs didn't search the filling of the open d or f shell, so a state of lower energy, perhaps with a gap, may have been missed."}], "caution": "Some of these results are doubtful; see the notes after them.", "measured": [{"quantity": "volume", "value": 25.63, "conditions": "at an unlisted temperature", "source": "Zeitschrift für Kristallographie - New Crystal Structures 216, 510, 2001; COD 8101148"}, {"quantity": "a", "value": 3.776, "conditions": "at an unlisted temperature", "source": "Zeitschrift für Kristallographie - New Crystal Structures 216, 510, 2001; COD 8101148"}, {"quantity": "c", "value": 6.227, "conditions": "at an unlisted temperature", "source": "Zeitschrift für Kristallographie - New Crystal Structures 216, 510, 2001; COD 8101148"}], "calculated": {"learned potentials": [{"method": "MACE-MPA-0 (a learned potential that was trained on PBE), at its own relaxed structure and not DFT's", "program": "UPET 0.3.1; MACE 0.3.16; ASE 3.30", "calculation": "a look by learned potentials", "notes": ["If its parts are held together only weakly, the volume can be far off, since the energy then changes little with the gaps between them and no potential has dispersion."], "values": {"volume": 26.7}, "minus_measured": {"volume": 1.07}, "vCPU_hours": 0.34, "longest_run": "The learned potentials MACE-MPA-0, PET-MAD, PET-OMat and PET-OMATPES, relaxation in each (17 atoms): 90 s on 4 vCPUs (Intel Xeon)", "time_is_shared_with": ["PET-OMATPES"]}, {"method": "PET-OMATPES (a learned potential that was trained on r²SCAN), at its own relaxed structure and not DFT's", "program": "UPET 0.3.1; MACE 0.3.16; ASE 3.30", "calculation": "a look by learned potentials", "notes": ["If its parts are held together only weakly, the volume can be far off, since the energy then changes little with the gaps between them and no potential has dispersion."], "values": {"volume": 26.32}, "minus_measured": {"volume": 0.69}, "vCPU_hours": 0.34, "longest_run": "The learned potentials MACE-MPA-0, PET-MAD, PET-OMat and PET-OMATPES, relaxation in each (17 atoms): 90 s on 4 vCPUs (Intel Xeon)", "time_is_shared_with": ["MACE-MPA-0"]}], "the local density approximation": [{"method": "LDA", "program": "our DFT code", "values": {"volume": 22.03, "a": 3.562, "c": 6.015}, "minus_measured": {"volume": -3.6, "a": -0.214, "c": -0.212}, "volume_above_measured_percent": -14.0, "magnetic_order": "antiferromagnetic", "vCPU_hours": 0.36, "longest_run": "Our DFT code, LDA relaxation (3 atoms, 576 k-points, spin-polarised, 10 steps): 27 s on 4 vCPUs (AMD EPYC)"}], "GGAs": [{"method": "BLYP", "program": "our DFT code", "caution": "Some of these results are doubtful; see the notes after them.", "values": {"volume": 46.52}, "minus_measured": {"volume": 20.89}, "volume_above_measured_percent": 81.5, "magnetic_order": "ferromagnetic, undecided", "vCPU_hours": 1.1, "longest_run": "Our DFT code, BLYP relaxation, unconverged (3 atoms, 576 k-points, spin-polarised, 30 steps): 2.2 min on 4 vCPUs (AMD EPYC)"}, {"method": "PBE", "program": "VASP 6.6.1", "values": {"volume": 29.12, "a": 3.732, "c": 7.245}, "minus_measured": {"volume": 3.49, "a": -0.044, "c": 1.018}, "volume_above_measured_percent": 13.6, "magnetic_order": "ferromagnetic, undecided"}, {"method": "PBE", "program": "our DFT code", "values": {"volume": 28.9, "a": 3.731, "c": 7.192}, "minus_measured": {"volume": 3.27, "a": -0.045, "c": 0.965}, "volume_above_measured_percent": 12.8, "magnetic_order": "antiferromagnetic, undecided", "vCPU_hours": 1.0, "longest_run": "Our DFT code, PBE relaxation (6 atoms, 300 k-points, spin-polarised, 13 steps): 87 s on 4 vCPUs (Intel Xeon)"}, {"method": "PBEsol", "program": "our DFT code", "values": {"volume": 24.26}, "minus_measured": {"volume": -1.37}, "volume_above_measured_percent": -5.4, "magnetic_order": "antiferromagnetic", "vCPU_hours": 1.2, "longest_run": "Our DFT code, PBEsol relaxation (3 atoms, 576 k-points, spin-polarised, 11 steps): 75 s on 4 vCPUs (Intel Xeon)", "notes_on_the_results": {"notes": ["Its relaxed structure has space group P2_1/m."]}}, {"method": "PBEsol", "program": "VASP 6.6.1", "values": {"volume": 24.24}, "minus_measured": {"volume": -1.39}, "volume_above_measured_percent": -5.4, "magnetic_order": "antiferromagnetic", "notes_on_the_results": {"notes": ["Its relaxed structure has space group P2_1/m."]}}, {"method": "revPBE", "program": "our DFT code", "caution": "Some of these results are doubtful; see the notes after them.", "values": {"volume": 35.99, "a": 3.796, "c": 8.653}, "minus_measured": {"volume": 10.36, "a": 0.02, "c": 2.426}, "volume_above_measured_percent": 40.4, "magnetic_order": "ferromagnetic, undecided", "vCPU_hours": 1.0, "longest_run": "Our DFT code, revPBE relaxation (3 atoms, 450 k-points, spin-polarised, 18 steps): 2.5 min on 4 vCPUs (Intel Xeon)"}, {"method": "RPBE", "program": "our DFT code", "caution": "Some of these results are doubtful; see the notes after them.", "values": {"volume": 33.14, "a": 3.817, "c": 7.879}, "minus_measured": {"volume": 7.51, "a": 0.041, "c": 1.652}, "volume_above_measured_percent": 29.3, "magnetic_order": "ferromagnetic, undecided", "vCPU_hours": 0.98, "longest_run": "Our DFT code, RPBE single point (6 atoms, 96 k-points, spin-polarised, light settings): 2.0 min on 4 vCPUs (Intel Xeon)"}], "GGAs with dispersion forces": [{"method": "BEEF-vdW", "program": "VASP 6.6.1", "values": {"volume": 27.35, "a": 3.795, "c": 6.58}, "minus_measured": {"volume": 1.72, "a": 0.019, "c": 0.353}, "volume_above_measured_percent": 6.7, "magnetic_order": "antiferromagnetic, undecided"}, {"method": "optB86b-vdW", "program": "VASP 6.6.1", "values": {"volume": 24.08, "a": 3.671, "c": 6.189}, "minus_measured": {"volume": -1.55, "a": -0.105, "c": -0.038}, "volume_above_measured_percent": -6.1, "magnetic_order": "antiferromagnetic"}, {"method": "optB88-vdW", "program": "VASP 6.6.1", "values": {"volume": 24.62, "a": 3.712, "c": 6.19}, "minus_measured": {"volume": -1.01, "a": -0.064, "c": -0.037}, "volume_above_measured_percent": -3.9, "magnetic_order": "antiferromagnetic"}, {"method": "PBE+D3", "program": "our DFT code", "caution": "Some of these results are doubtful; see the notes after them.", "values": {"volume": 24.25, "a": 3.685, "c": 6.186}, "minus_measured": {"volume": -1.38, "a": -0.091, "c": -0.041}, "volume_above_measured_percent": -5.4, "magnetic_order": "antiferromagnetic", "vCPU_hours": 0.79, "longest_run": "Our DFT code, PBE+D3 relaxation (3 atoms, 576 k-points, spin-polarised, 16 steps): 55 s on 4 vCPUs (AMD EPYC)"}, {"method": "rev-vdW-DF2", "program": "VASP 6.6.1", "values": {"volume": 24.14, "a": 3.677, "c": 6.186}, "minus_measured": {"volume": -1.49, "a": -0.099, "c": -0.041}, "volume_above_measured_percent": -5.8, "magnetic_order": "antiferromagnetic"}, {"method": "revPBE+D3", "program": "our DFT code", "caution": "Some of these results are doubtful; see the notes after them.", "values": {"volume": 23.8, "a": 3.679, "c": 6.091}, "minus_measured": {"volume": -1.83, "a": -0.097, "c": -0.136}, "volume_above_measured_percent": -7.2, "magnetic_order": "antiferromagnetic", "vCPU_hours": 1.2, "longest_run": "Our DFT code, revPBE+D3 relaxation (3 atoms, 576 k-points, spin-polarised, 18 steps): 2.2 min on 4 vCPUs (Intel Xeon)"}, {"method": "rVV10", "program": "VASP 6.6.1", "values": {"volume": 24.95, "a": 3.749, "c": 6.149}, "minus_measured": {"volume": -0.68, "a": -0.027, "c": -0.078}, "volume_above_measured_percent": -2.7, "magnetic_order": "antiferromagnetic"}, {"method": "vdW-DF-cx", "program": "VASP 6.6.1", "values": {"volume": 23.76, "a": 3.643, "c": 6.202}, "minus_measured": {"volume": -1.87, "a": -0.133, "c": -0.025}, "volume_above_measured_percent": -7.3, "magnetic_order": "antiferromagnetic"}, {"method": "vdW-DF3-opt2", "program": "VASP 6.6.1", "values": {"volume": 23.79, "a": 3.664, "c": 6.139}, "minus_measured": {"volume": -1.84, "a": -0.112, "c": -0.088}, "volume_above_measured_percent": -7.2, "magnetic_order": "antiferromagnetic"}], "meta-GGAs": [{"method": "OFR2", "program": "VASP 6.6.1", "values": {"volume": 24.96, "a": 3.706, "c": 6.297}, "minus_measured": {"volume": -0.67, "a": -0.07, "c": 0.07}, "volume_above_measured_percent": -2.6, "magnetic_order": "antiferromagnetic, undecided"}, {"method": "revTPSS", "program": "VASP 6.6.1", "caution": "Some of these results are doubtful; see the notes after them.", "values": {"volume": 32.71}, "minus_measured": {"volume": 7.08}, "volume_above_measured_percent": 27.6, "magnetic_order": "antiferromagnetic", "notes_on_the_results": {"notes": ["Its relaxed structure has space group P-1."]}}, {"method": "r²SCAN", "program": "our DFT code", "values": {"volume": 26.48, "a": 3.763, "c": 6.477}, "minus_measured": {"volume": 0.85, "a": -0.013, "c": 0.25}, "volume_above_measured_percent": 3.3, "magnetic_order": "antiferromagnetic, undecided", "vCPU_hours": 2.7, "longest_run": "Our DFT code, r²SCAN relaxation (3 atoms, 576 k-points, spin-polarised, 11 steps): 2.4 min on 4 vCPUs (Intel Xeon)"}, {"method": "r²SCAN", "program": "VASP 6.6.1", "values": {"volume": 26.53, "a": 3.76, "c": 6.5}, "minus_measured": {"volume": 0.9, "a": -0.016, "c": 0.273}, "volume_above_measured_percent": 3.5, "magnetic_order": "ferromagnetic, undecided"}, {"method": "r²SCAN+D3", "program": "our DFT code", "caution": "Some of these results are doubtful; see the notes after them.", "values": {"volume": 25.02, "a": 3.738, "c": 6.203}, "minus_measured": {"volume": -0.61, "a": -0.038, "c": -0.024}, "volume_above_measured_percent": -2.4, "magnetic_order": "antiferromagnetic, undecided", "vCPU_hours": 2.4, "longest_run": "Our DFT code, r²SCAN+D3 relaxation (3 atoms, 576 k-points, spin-polarised, 17 steps): 3.9 min on 4 vCPUs (Intel Xeon)"}, {"method": "r²SCAN+D4", "program": "our DFT code", "values": {"volume": 25.32, "a": 3.744, "c": 6.255}, "minus_measured": {"volume": -0.31, "a": -0.032, "c": 0.028}, "volume_above_measured_percent": -1.2, "magnetic_order": "antiferromagnetic, undecided", "vCPU_hours": 1.4, "longest_run": "Our DFT code, r²SCAN+D4 relaxation (3 atoms, 576 k-points, spin-polarised, 11 steps): 64 s on 4 vCPUs (AMD EPYC)"}, {"method": "r²SCAN+rVV10", "program": "our DFT code", "values": {"volume": 24.93, "a": 3.735, "c": 6.191}, "minus_measured": {"volume": -0.7, "a": -0.041, "c": -0.036}, "volume_above_measured_percent": -2.7, "magnetic_order": "antiferromagnetic, undecided", "vCPU_hours": 2.5, "longest_run": "Our DFT code, r²SCAN+rVV10 relaxation (12 atoms, 72 k-points, spin-polarised, 12 steps): 2.1 min on 16 vCPUs (Intel Xeon)"}], "functionals with a Hubbard U": [{"method": "PBE+U", "program": "our DFT code", "values": {"volume": 30.7}, "minus_measured": {"volume": 5.07}, "volume_above_measured_percent": 19.8, "magnetic_order": "antiferromagnetic", "vCPU_hours": 5.9, "longest_run": "Our DFT code, PBE+U relaxation, stopped by an error (6 atoms, 256 k-points, spin-polarised, 30 steps): 14 min on 16 vCPUs (AMD EPYC)", "notes_on_the_results": {"notes": ["Its relaxed structure has space group C2/m."]}}, {"method": "r²SCAN+U+rVV10", "program": "our DFT code", "values": {"volume": 25.5}, "minus_measured": {"volume": -0.13}, "volume_above_measured_percent": -0.5, "magnetic_order": "antiferromagnetic", "vCPU_hours": 1.6, "longest_run": "Our DFT code, r²SCAN+U+rVV10 relaxation (3 atoms, 144 k-points, spin-polarised, 14 steps): 94 s on 4 vCPUs (AMD EPYC)", "notes_on_the_results": {"notes": ["Its relaxed structure has space group C2/m."]}}], "hybrid functionals": [{"method": "B3LYP", "program": "our DFT code", "caution": "Some of these results are doubtful; see the notes after them.", "values": {"volume": 38.72, "a": 3.871, "c": 8.95}, "minus_measured": {"volume": 13.09, "a": 0.095, "c": 2.723}, "volume_above_measured_percent": 51.1, "magnetic_order": "antiferromagnetic, undecided", "vCPU_hours": 75, "longest_run": "Our DFT code, B3LYP relaxation (12 atoms, 48 k-points, spin-polarised, 19 steps): 3.4 h on 16 vCPUs (AMD EPYC)"}, {"method": "HSE06", "program": "our DFT code", "values": {"volume": 29.4, "a": 3.795, "c": 7.071}, "minus_measured": {"volume": 3.77, "a": 0.019, "c": 0.844}, "volume_above_measured_percent": 14.7, "magnetic_order": "antiferromagnetic, undecided", "vCPU_hours": 33, "longest_run": "Our DFT code, HSE06 relaxation (12 atoms, 48 k-points, spin-polarised, 11 steps): 37 min on 16 vCPUs (AMD EPYC)"}, {"method": "HSE06+D3", "program": "our DFT code", "caution": "Some of these results are doubtful; see the notes after them.", "values": {"volume": 24.46, "a": 3.731, "c": 6.086}, "minus_measured": {"volume": -1.17, "a": -0.045, "c": -0.141}, "volume_above_measured_percent": -4.6, "magnetic_order": "antiferromagnetic, undecided", "vCPU_hours": 17, "longest_run": "Our DFT code, HSE06+D3 relaxation (12 atoms, 48 k-points, spin-polarised, 7 steps): 24 min on 16 vCPUs (AMD EPYC)"}, {"method": "HSEsol", "program": "our DFT code", "values": {"volume": 26.34, "a": 3.737, "c": 6.534}, "minus_measured": {"volume": 0.71, "a": -0.039, "c": 0.307}, "volume_above_measured_percent": 2.8, "magnetic_order": "antiferromagnetic, undecided", "vCPU_hours": 21, "longest_run": "Our DFT code, HSEsol relaxation (12 atoms, 48 k-points, spin-polarised, 7 steps): 37 min on 16 vCPUs (Intel Xeon)"}, {"method": "PBE0", "program": "our DFT code", "values": {"volume": 29.39, "a": 3.794, "c": 7.073}, "minus_measured": {"volume": 3.76, "a": 0.018, "c": 0.846}, "volume_above_measured_percent": 14.7, "magnetic_order": "antiferromagnetic, undecided", "vCPU_hours": 29, "longest_run": "Our DFT code, PBE0 relaxation (12 atoms, 48 k-points, spin-polarised, 10 steps): 37 min on 16 vCPUs (AMD EPYC)"}, {"method": "r²SCAN0", "program": "our DFT code", "values": {"volume": 26.94, "a": 3.785, "c": 6.516}, "minus_measured": {"volume": 1.31, "a": 0.009, "c": 0.289}, "volume_above_measured_percent": 5.1, "magnetic_order": "ferromagnetic, undecided", "vCPU_hours": 14, "longest_run": "Our DFT code, r²SCAN0 relaxation (12 atoms, 48 k-points, spin-polarised, 5 steps): 18 min on 16 vCPUs (AMD EPYC)"}, {"method": "r²SCANh", "program": "our DFT code", "values": {"volume": 26.68, "a": 3.774, "c": 6.488}, "minus_measured": {"volume": 1.05, "a": -0.002, "c": 0.261}, "volume_above_measured_percent": 4.1, "magnetic_order": "antiferromagnetic, undecided", "vCPU_hours": 12, "longest_run": "Our DFT code, r²SCANh relaxation (12 atoms, 48 k-points, spin-polarised, 4 steps): 16 min on 16 vCPUs (Intel Xeon)"}]}, "without_a_value": [{"methods": ["AM05 in VASP", "r²SCAN in ABINIT"], "why": "It gave no result. The electrons did not reach self-consistency."}, {"methods": ["vdW-DF2 in VASP", "LAK in VASP", "MS2 in VASP", "r²SCAN-L in VASP"], "why": "It gave no result. The electrons settled in another state when the bands were calculated."}, {"methods": ["SCAN in VASP"], "why": "Our set-up doesn't run it."}], "notes_on_the_results": {"notes_on_several_methods": [{"methods": ["BLYP", "revPBE", "RPBE", "B3LYP"], "note": "Its relaxation moved far from the starting structure, so its bonding may differ from the real crystal's."}, {"methods": ["BLYP", "revPBE", "RPBE", "revTPSS", "B3LYP"], "note": "Its layers, chains or molecules are all but unbound in this functional, so its volume probably depends on where the relaxation stopped."}, {"methods": ["PBE+D3", "revPBE+D3", "r²SCAN+D3", "HSE06+D3"], "note": "D3's coefficients change steeply with this crystal's size, which may have given it a false cell, energy, modulus or magnetic order."}]}}